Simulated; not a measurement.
{"formula": "TbMnO3", "space_group": "Pnma", "property": "permittivity and refractive index", "units": {}, "notes": ["The starting structure is a measured one from the Crystallography Open Database, with 20 atoms in the primitive cell.", "Our PAW files hold the 4f electrons of Tb in the core, as those of a trivalent ion, so its 4f moments and levels are left out unless a method treats that shell by name.", "The ground states with a U are in r²SCAN+U (U = 1.7 eV on Mn) and PBE+U (U = 3.9 eV on Mn).", "Each ground state has the lowest of a few collinear magnetic orders, which needn't be the real crystal's.", "A method without structure_from relaxed the crystal itself. Its time sums all of its runs on this crystal, with any search of magnetic orders. A method with structure_from starts from that ground state, whose runs its time leaves out, and so does one with relaxed_again_from, which then relaxes the crystal by its own method. Runs on elements and free atoms, which many crystals share, are mostly left out too. Machines differ, so like runs' times can differ severalfold. K-points are counted before symmetry."], "measured": [{"quantity": "electronic permittivity along a", "value": 5.07, "conditions": "along a, at 5 K and 300 K, by infrared reflectivity, on a single crystal", "source": "Schleck et al., arXiv:1007.4578, 2010", "remark": "In this crystal's measurements, a, b and c should be those of about 5.86, 7.40 and 5.30 Å. They haven't been renamed to suit the calculated cell, which may name its axes otherwise, as may the papers."}, {"quantity": "electronic permittivity along b", "value": 5.37, "conditions": "along b, at 5 K and 300 K, by infrared reflectivity, on a single crystal", "source": "Schleck et al., arXiv:1007.4578, 2010", "remark": "In this crystal's measurements, a, b and c should be those of about 5.86, 7.40 and 5.30 Å. They haven't been renamed to suit the calculated cell, which may name its axes otherwise, as may the papers."}, {"quantity": "electronic permittivity along c", "value": 5.73, "conditions": "along c, at 5 K and 300 K, by infrared reflectivity, on a single crystal", "source": "Schleck et al., arXiv:1007.4578, 2010", "remark": "In this crystal's measurements, a, b and c should be those of about 5.86, 7.40 and 5.30 Å. They haven't been renamed to suit the calculated cell, which may name its axes otherwise, as may the papers."}], "calculated": {"GGAs": [{"method": "BLYP", "program": "our DFT code", "structure_from": "BLYP", "calculation": "the dielectric response", "magnetic_order_of_its_ground_state": "antiferromagnetic", "caution": "Some of these results are doubtful; see the notes after them.", "values": {"electronic permittivity along a": 7.65, "electronic permittivity along b": 6.66, "electronic permittivity along c": 7.55}, "minus_measured": {"electronic permittivity along a": 2.58, "electronic permittivity along b": 1.29, "electronic permittivity along c": 1.82}, "vCPU_hours": 29, "longest_run": "Our DFT code, BLYP DFPT Γ-point phonons, permittivity and Born charges with their ground state (40 atoms, 48 k-points, 192-point k-mesh for the field's response in a reduced basis, spin-polarised): 54 min on 32 vCPUs (AMD EPYC)", "notes_on_the_results": {"notes": ["In BLYP, whose gaps are usually too narrow, the least direct gap is only 0.98 eV, so the index and the figures that follow from it may be too large."]}}, {"method": "PBE", "program": "our DFT code", "structure_from": "PBE", "calculation": "the dielectric response", "magnetic_order_of_its_ground_state": "antiferromagnetic", "caution": "Some of these results are doubtful; see the notes after them.", "values": {"electronic permittivity along a": 8.62, "electronic permittivity along b": 6.99, "electronic permittivity along c": 8.23}, "minus_measured": {"electronic permittivity along a": 3.55, "electronic permittivity along b": 1.62, "electronic permittivity along c": 2.5}, "vCPU_hours": 50, "longest_run": "Our DFT code, PBE DFPT Γ-point phonons, permittivity and Born charges with their ground state (40 atoms, 48 k-points, 192-point k-mesh for the field's response in a reduced basis, spin-polarised): 95 min on 32 vCPUs (AMD EPYC)", "notes_on_the_results": {"notes": ["In PBE, whose gaps are usually too narrow, the least direct gap is only 0.84 eV, so the index and the figures that follow from it may be too large."]}}, {"method": "PBEsol", "program": "our DFT code", "structure_from": "PBEsol", "calculation": "the dielectric response", "magnetic_order_of_its_ground_state": "antiferromagnetic", "caution": "Some of these results are doubtful; see the notes after them.", "values": {"electronic permittivity along a": 11.8, "electronic permittivity along b": 8.2, "electronic permittivity along c": 10.4}, "minus_measured": {"electronic permittivity along a": 6.7, "electronic permittivity along b": 2.83, "electronic permittivity along c": 4.7}, "vCPU_hours": 32, "longest_run": "Our DFT code, PBEsol DFPT Γ-point phonons, permittivity and Born charges with their ground state (40 atoms, 108 k-points, 336-point k-mesh for the field's response in a reduced basis, spin-polarised): 60 min on 32 vCPUs (AMD EPYC)", "notes_on_the_results": {"notes": ["In PBEsol, whose gaps are usually too narrow, the least direct gap is only 0.56 eV, so the index and the figures that follow from it may be too large."]}}, {"method": "revPBE", "program": "our DFT code", "structure_from": "revPBE", "calculation": "the dielectric response", "magnetic_order_of_its_ground_state": "antiferromagnetic", "caution": "Some of these results are doubtful; see the notes after them.", "values": {"electronic permittivity along a": 7.62, "electronic permittivity along b": 6.6, "electronic permittivity along c": 7.53}, "minus_measured": {"electronic permittivity along a": 2.55, "electronic permittivity along b": 1.23, "electronic permittivity along c": 1.8}, "vCPU_hours": 67, "longest_run": "Our DFT code, revPBE DFPT Γ-point phonons, permittivity and Born charges with their ground state (40 atoms, 48 k-points, 192-point k-mesh for the field's response in a reduced basis, spin-polarised): 2.1 h on 32 vCPUs (Intel Xeon)", "notes_on_the_results": {"notes": ["In revPBE, whose gaps are usually too narrow, the least direct gap is only 0.99 eV, so the index and the figures that follow from it may be too large."]}}, {"method": "RPBE", "program": "our DFT code", "structure_from": "RPBE", "calculation": "the dielectric response", "magnetic_order_of_its_ground_state": "antiferromagnetic", "caution": "Some of these results are doubtful; see the notes after them.", "values": {"electronic permittivity along a": 7.35, "electronic permittivity along b": 6.49, "electronic permittivity along c": 7.33}, "minus_measured": {"electronic permittivity along a": 2.28, "electronic permittivity along b": 1.12, "electronic permittivity along c": 1.6}, "vCPU_hours": 61, "longest_run": "Our DFT code, RPBE DFPT Γ-point phonons, permittivity and Born charges with their ground state (40 atoms, 48 k-points, 192-point k-mesh for the field's response in a reduced basis, spin-polarised): 1.9 h on 32 vCPUs (Intel Xeon)", "notes_on_the_results": {"notes": ["In RPBE, whose gaps are usually too narrow, the least direct gap is only 1.05 eV, so the index and the figures that follow from it may be too large."]}}], "GGAs with dispersion forces": [{"method": "PBE+D3", "program": "our DFT code", "structure_from": "PBE+D3", "calculation": "the dielectric response", "magnetic_order_of_its_ground_state": "antiferromagnetic", "caution": "Some of these results are doubtful; see the notes after them.", "values": {"electronic permittivity along a": 9.77, "electronic permittivity along b": 7.38, "electronic permittivity along c": 9.09}, "minus_measured": {"electronic permittivity along a": 4.7, "electronic permittivity along b": 2.01, "electronic permittivity along c": 3.36}, "vCPU_hours": 27, "longest_run": "Our DFT code, PBE+D3 DFPT Γ-point phonons, permittivity and Born charges with their ground state (40 atoms, 96 k-points, 384-point k-mesh for the field's response in a reduced basis, spin-polarised): 50 min on 32 vCPUs (AMD EPYC)", "notes_on_the_results": {"notes": ["In PBE+D3, whose gaps are usually too narrow, the least direct gap is only 0.70 eV, so the index and the figures that follow from it may be too large."]}}, {"method": "revPBE+D3", "program": "our DFT code", "structure_from": "revPBE+D3", "calculation": "the dielectric response", "magnetic_order_of_its_ground_state": "antiferromagnetic", "caution": "Some of these results are doubtful; see the notes after them.", "values": {"electronic permittivity along a": 9.34, "electronic permittivity along b": 7.17, "electronic permittivity along c": 8.83}, "minus_measured": {"electronic permittivity along a": 4.27, "electronic permittivity along b": 1.8, "electronic permittivity along c": 3.1}, "vCPU_hours": 23, "longest_run": "Our DFT code, revPBE+D3 DFPT Γ-point phonons, permittivity and Born charges with their ground state (40 atoms, 96 k-points, 384-point k-mesh for the field's response in a reduced basis, spin-polarised): 42 min on 32 vCPUs (AMD EPYC)", "notes_on_the_results": {"notes": ["In revPBE+D3, whose gaps are usually too narrow, the least direct gap is only 0.74 eV, so the index and the figures that follow from it may be too large."]}}], "functionals with a Hubbard U": [{"method": "PBE+U", "program": "our DFT code", "structure_from": "PBE+U", "calculation": "the dielectric response", "magnetic_order_of_its_ground_state": "ferromagnetic", "caution": "Some of these results are doubtful; see the notes after them.", "values": {"electronic permittivity along a": 6.12, "electronic permittivity along b": 6.15, "electronic permittivity along c": 6.65}, "minus_measured": {"electronic permittivity along a": 1.05, "electronic permittivity along b": 0.78, "electronic permittivity along c": 0.92}, "vCPU_hours": 6.0, "longest_run": "Our DFT code, PBE+U DFPT Γ-point phonons, permittivity and Born charges with their ground state (20 atoms, 160 k-points, 640-point k-mesh for the field's response in a reduced basis, spin-polarised): 22 min on 16 vCPUs (AMD EPYC)", "notes_on_the_results": {"notes": ["In PBE+U, whose gaps are usually too narrow, the least direct gap is only 0.59 eV, so the index and the figures that follow from it may be too large."]}}, {"method": "PBEsol+U, on the crystal relaxed again in that, with a U of 3.9 eV on Mn", "program": "our DFT code", "relaxed_again_from": "r²SCAN+U", "calculation": "the dielectric response", "magnetic_order_of_its_ground_state": "ferromagnetic", "values": {"electronic permittivity along a": 6.43, "electronic permittivity along b": 6.18, "electronic permittivity along c": 6.89}, "minus_measured": {"electronic permittivity along a": 1.36, "electronic permittivity along b": 0.81, "electronic permittivity along c": 1.16}, "vCPU_hours": 6.3, "longest_run": "Our DFT code, PBEsol+U DFPT Γ-point phonons, permittivity and Born charges with their ground state (20 atoms, 160 k-points, 640-point k-mesh for the field's response in a reduced basis, spin-polarised): 20 min on 16 vCPUs (AMD EPYC)"}, {"method": "r²SCAN+U with independent particles and r²SCAN+U's gap", "program": "our DFT code", "structure_from": "r²SCAN+U", "calculation": "an absorption spectrum", "magnetic_order_of_its_ground_state": "ferromagnetic", "qualified_as": {"electronic permittivity": "a mean over directions"}, "values": {"electronic permittivity": 6.08}, "vCPU_hours": 3.3, "longest_run": "Our DFT code, r²SCAN+U single point with independent-particle optics (20 atoms, 192 k-points, 93 empty bands, spin-polarised): 12 min on 16 vCPUs (AMD EPYC)"}], "hybrid functionals": [{"method": "B3LYP", "program": "our DFT code", "structure_from": "B3LYP", "calculation": "the dielectric response", "magnetic_order_of_its_ground_state": "antiferromagnetic", "values": {"electronic permittivity along a": 4.7, "electronic permittivity along b": 4.81, "electronic permittivity along c": 5.11}, "minus_measured": {"electronic permittivity along a": -0.37, "electronic permittivity along b": -0.56, "electronic permittivity along c": -0.62}, "vCPU_hours": 86, "longest_run": "Our DFT code, B3LYP DFPT Γ-point phonons with their ground state (20 atoms, 3×3×3 k-mesh, spin-polarised): 2.4 h on 32 vCPUs (Intel Xeon)"}, {"method": "HSE06", "program": "our DFT code", "structure_from": "HSE06", "calculation": "the dielectric response", "magnetic_order_of_its_ground_state": "antiferromagnetic", "values": {"electronic permittivity along a": 4.66, "electronic permittivity along b": 4.73, "electronic permittivity along c": 5.03}, "minus_measured": {"electronic permittivity along a": -0.41, "electronic permittivity along b": -0.64, "electronic permittivity along c": -0.7}, "vCPU_hours": 29, "longest_run": "Our DFT code, HSE06 DFPT Γ-point phonons with their ground state (20 atoms, 24 k-points, spin-polarised): 42 min on 32 vCPUs (AMD EPYC)"}, {"method": "HSE06+D3", "program": "our DFT code", "structure_from": "HSE06+D3", "calculation": "the dielectric response", "magnetic_order_of_its_ground_state": "antiferromagnetic", "values": {"electronic permittivity along a": 4.73, "electronic permittivity along b": 4.75, "electronic permittivity along c": 5.08}, "minus_measured": {"electronic permittivity along a": -0.34, "electronic permittivity along b": -0.62, "electronic permittivity along c": -0.65}, "vCPU_hours": 39, "longest_run": "Our DFT code, HSE06+D3 DFPT Γ-point phonons with their ground state (20 atoms, 24 k-points, spin-polarised): 54 min on 32 vCPUs (AMD EPYC)"}, {"method": "HSE06, on the structure from r²SCAN", "program": "our DFT code", "structure_from": "r²SCAN", "calculation": "the dielectric response", "magnetic_order_of_its_ground_state": "antiferromagnetic", "values": {"electronic permittivity along a": 4.81, "electronic permittivity along b": 4.77, "electronic permittivity along c": 5.17}, "minus_measured": {"electronic permittivity along a": -0.26, "electronic permittivity along b": -0.6, "electronic permittivity along c": -0.56}, "vCPU_hours": 8.2, "longest_run": "Our DFT code, HSE06 DFPT permittivity and Born charges with their ground state (20 atoms, 36 k-points, spin-polarised): 14 min on 32 vCPUs (AMD EPYC)"}, {"method": "HSE06, on the structure from r²SCAN+D3", "program": "our DFT code", "structure_from": "r²SCAN+D3", "calculation": "the dielectric response", "magnetic_order_of_its_ground_state": "antiferromagnetic", "values": {"electronic permittivity along a": 4.85, "electronic permittivity along b": 4.78, "electronic permittivity along c": 5.2}, "minus_measured": {"electronic permittivity along a": -0.22, "electronic permittivity along b": -0.59, "electronic permittivity along c": -0.53}, "vCPU_hours": 12, "longest_run": "Our DFT code, HSE06 DFPT permittivity and Born charges with their ground state (20 atoms, 36 k-points, spin-polarised): 20 min on 32 vCPUs (Intel Xeon)"}, {"method": "HSE06, on the structure from r²SCAN+D4", "program": "our DFT code", "structure_from": "r²SCAN+D4", "calculation": "the dielectric response", "magnetic_order_of_its_ground_state": "antiferromagnetic", "values": {"electronic permittivity along a": 4.83, "electronic permittivity along b": 4.78, "electronic permittivity along c": 5.18}, "minus_measured": {"electronic permittivity along a": -0.24, "electronic permittivity along b": -0.59, "electronic permittivity along c": -0.55}, "vCPU_hours": 16, "longest_run": "Our DFT code, HSE06 DFPT permittivity and Born charges with their ground state (20 atoms, 36 k-points, spin-polarised): 28 min on 32 vCPUs (AMD EPYC)"}, {"method": "HSE06, on the structure from r²SCAN+rVV10", "program": "our DFT code", "structure_from": "r²SCAN+rVV10", "calculation": "the dielectric response", "magnetic_order_of_its_ground_state": "antiferromagnetic", "values": {"electronic permittivity along a": 4.87, "electronic permittivity along b": 4.79, "electronic permittivity along c": 5.21}, "minus_measured": {"electronic permittivity along a": -0.2, "electronic permittivity along b": -0.58, "electronic permittivity along c": -0.52}, "vCPU_hours": 11, "longest_run": "Our DFT code, HSE06 DFPT permittivity and Born charges with their ground state (20 atoms, 36 k-points, spin-polarised): 15 min on 32 vCPUs (Intel Xeon)"}, {"method": "HSE06, on the structure from r²SCAN+U", "program": "our DFT code", "structure_from": "r²SCAN+U", "calculation": "the dielectric response", "magnetic_order_of_its_ground_state": "ferromagnetic", "values": {"electronic permittivity along a": 4.81, "electronic permittivity along b": 4.89, "electronic permittivity along c": 5.19}, "minus_measured": {"electronic permittivity along a": -0.26, "electronic permittivity along b": -0.48, "electronic permittivity along c": -0.54}, "vCPU_hours": 79, "longest_run": "Our DFT code, HSE06 DFPT permittivity and Born charges with their ground state (20 atoms, 36 k-points, 144-point k-mesh for the field's response in a reduced basis, 12-point k-mesh for the exact exchange in that response, spin-polarised): 2.5 h on 32 vCPUs (Intel Xeon)"}, {"method": "HSEsol", "program": "our DFT code", "structure_from": "HSEsol", "calculation": "the dielectric response", "magnetic_order_of_its_ground_state": "antiferromagnetic", "values": {"electronic permittivity along a": 4.78, "electronic permittivity along b": 4.8, "electronic permittivity along c": 5.12}, "minus_measured": {"electronic permittivity along a": -0.29, "electronic permittivity along b": -0.57, "electronic permittivity along c": -0.61}, "vCPU_hours": 35, "longest_run": "Our DFT code, HSEsol DFPT Γ-point phonons with their ground state (20 atoms, 24 k-points, spin-polarised): 50 min on 32 vCPUs (AMD EPYC)"}, {"method": "PBE0", "program": "our DFT code", "structure_from": "PBE0", "calculation": "the dielectric response", "magnetic_order_of_its_ground_state": "antiferromagnetic", "values": {"electronic permittivity along a": 4.61, "electronic permittivity along b": 4.69, "electronic permittivity along c": 4.98}, "minus_measured": {"electronic permittivity along a": -0.46, "electronic permittivity along b": -0.68, "electronic permittivity along c": -0.75}, "vCPU_hours": 38, "longest_run": "Our DFT code, PBE0 DFPT Γ-point phonons with their ground state (20 atoms, 24 k-points, spin-polarised): 57 min on 32 vCPUs (AMD EPYC)"}, {"method": "r²SCAN+U with independent particles and HSE06's gap", "program": "our DFT code", "structure_from": "r²SCAN+U", "calculation": "an absorption spectrum", "magnetic_order_of_its_ground_state": "ferromagnetic", "qualified_as": {"electronic permittivity": "a mean over directions"}, "values": {"electronic permittivity": 5.01}, "vCPU_hours": 4.5, "longest_run": "Our DFT code, r²SCAN+U single point with independent-particle optics (20 atoms, 192 k-points, 93 empty bands, spin-polarised): 11 min on 16 vCPUs (Intel Xeon)"}]}, "without_a_value": [{"methods": ["the dielectric response, on r²SCANh in our DFT code"], "why": "It ran, and gave no value of this that we count. Its report says: A magnet's response isn't set up here in r²SCANh."}, {"methods": ["the dielectric response, on r²SCAN0 in our DFT code"], "why": "It ran, and gave no value of this that we count. Its report says: A magnet's response isn't set up here in r²SCAN0."}, {"methods": ["the dielectric response, on LDA in our DFT code"], "why": "Our set-up doesn't run it: A permittivity needs an insulator, and this crystal has no gap, or almost none. That goes by its ground state in LDA, and not by the real crystal."}, {"methods": ["the electrons' response (functional: pbesol)"], "why": "It ran, and gave no value of this that we count. Its report says: Electronic permittivity: no result. In PBEsol this magnet came out with no gap, or almost none. Its states weren't searched in that functional, so that needn't be the lowest."}, {"methods": ["the electrons' response (functional: r2scan)"], "why": "Our set-up doesn't run it: The response to a field isn't set up here in r²SCAN for a magnet."}, {"methods": ["an absorption spectrum (gap: G0W0)"], "why": "Our set-up doesn't run it: VASP has no PAW file for GW of Tb."}, {"methods": ["an absorption spectrum with spin–orbit coupling"], "why": "Our set-up doesn't run it: A magnet's spectrum with spin–orbit coupling hasn't been set up here."}]}